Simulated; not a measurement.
{"formula": "GeSe", "space_group": "Pnma", "property": "cell", "units": {"volume": "Å³ per atom", "a": "Å", "b": "Å", "c": "Å"}, "notes": ["The measured volume is a single paper's, mostly at room temperature, and other papers' can differ from it by 1 or 2%.", "A calculated cell leaves out zero-point and thermal expansion, unless its method names them.", "The starting structure is a measured one from the Crystallography Open Database, with 8 atoms in the primitive cell.", "A method without structure_from relaxed the crystal itself. Its time sums all of its runs on this crystal, with any search of magnetic orders. A method with structure_from starts from that ground state, whose runs its time leaves out, and so does one with relaxed_again_from, which then relaxes the crystal by its own method. Runs on elements and free atoms, which many crystals share, are mostly left out too. Machines differ, so like runs' times can differ severalfold. K-points are counted before symmetry."], "notes_on_several_methods": [{"methods": ["MACE-MPA-0 (a learned potential that was trained on PBE), at its own relaxed structure and not DFT's", "PET-MAD (a learned potential that was trained on r²SCAN), at its own relaxed structure and not DFT's", "PET-OMat (a learned potential that was trained on PBE), at its own relaxed structure and not DFT's", "PET-OMATPES (a learned potential that was trained on r²SCAN), at its own relaxed structure and not DFT's"], "note": "If its parts are held together only weakly, the volume can be far off, since the energy then changes little with the gaps between them and no potential has dispersion."}], "caution": "Some of these results are doubtful; see the notes after them.", "measured": [{"quantity": "volume", "value": 22.57, "conditions": "at an unlisted temperature", "source": "Okazaki, Journal of the Physical Society of Japan 13, 1151, 1958; COD 1528768"}, {"quantity": "a", "value": 10.79, "conditions": "at an unlisted temperature", "source": "Okazaki, Journal of the Physical Society of Japan 13, 1151, 1958; COD 1528768"}, {"quantity": "b", "value": 3.82, "conditions": "at an unlisted temperature", "source": "Okazaki, Journal of the Physical Society of Japan 13, 1151, 1958; COD 1528768"}, {"quantity": "c", "value": 4.38, "conditions": "at an unlisted temperature", "source": "Okazaki, Journal of the Physical Society of Japan 13, 1151, 1958; COD 1528768"}], "calculated": {"learned potentials": [{"method": "MACE-MPA-0 (a learned potential that was trained on PBE), at its own relaxed structure and not DFT's", "program": "UPET 0.3.1; MACE 0.3.16; ASE 3.30", "calculation": "a look by learned potentials", "values": {"volume": 24.45}, "minus_measured": {"volume": 1.88}, "vCPU_hours": 0.44, "longest_run": "The learned potentials MACE-MPA-0, PET-MAD, PET-OMat and PET-OMATPES, relaxation in each (52 atoms): 58 s on 4 vCPUs (Intel Xeon)", "time_is_shared_with": ["PET-MAD", "PET-OMATPES", "PET-OMat"]}, {"method": "PET-MAD (a learned potential that was trained on r²SCAN), at its own relaxed structure and not DFT's", "program": "UPET 0.3.1; MACE 0.3.16; ASE 3.30", "calculation": "a look by learned potentials", "values": {"volume": 24.81}, "minus_measured": {"volume": 2.24}, "vCPU_hours": 0.44, "longest_run": "The learned potentials MACE-MPA-0, PET-MAD, PET-OMat and PET-OMATPES, relaxation in each (52 atoms): 58 s on 4 vCPUs (Intel Xeon)", "time_is_shared_with": ["PET-OMATPES", "PET-OMat", "MACE-MPA-0"]}, {"method": "PET-OMat (a learned potential that was trained on PBE), at its own relaxed structure and not DFT's", "program": "UPET 0.3.1; MACE 0.3.16; ASE 3.30", "calculation": "a look by learned potentials", "values": {"volume": 24.78}, "minus_measured": {"volume": 2.21}, "vCPU_hours": 0.44, "longest_run": "The learned potentials MACE-MPA-0, PET-MAD, PET-OMat and PET-OMATPES, relaxation in each (52 atoms): 58 s on 4 vCPUs (Intel Xeon)", "time_is_shared_with": ["PET-MAD", "PET-OMATPES", "MACE-MPA-0"]}, {"method": "PET-OMATPES (a learned potential that was trained on r²SCAN), at its own relaxed structure and not DFT's", "program": "UPET 0.3.1; MACE 0.3.16; ASE 3.30", "calculation": "a look by learned potentials", "values": {"volume": 24.57}, "minus_measured": {"volume": 2.0}, "vCPU_hours": 0.44, "longest_run": "The learned potentials MACE-MPA-0, PET-MAD, PET-OMat and PET-OMATPES, relaxation in each (52 atoms): 58 s on 4 vCPUs (Intel Xeon)", "time_is_shared_with": ["PET-MAD", "PET-OMat", "MACE-MPA-0"]}], "the local density approximation": [{"method": "LDA", "program": "our DFT code", "values": {"volume": 21.38, "a": 10.594, "b": 3.823, "c": 4.222}, "minus_measured": {"volume": -1.19, "a": -0.196, "b": 0.003, "c": -0.158}, "volume_above_measured_percent": -5.3, "vCPU_hours": 0.34, "longest_run": "Our DFT code, LDA relaxation (8 atoms, 100 k-points, 16 steps): 1.8 min on 4 vCPUs (Intel Xeon)"}], "GGAs": [{"method": "AM05", "program": "VASP 6.6.1", "values": {"volume": 22.43, "a": 10.737, "b": 3.836, "c": 4.357}, "minus_measured": {"volume": -0.14, "a": -0.053, "b": 0.016, "c": -0.023}, "volume_above_measured_percent": -0.6}, {"method": "BLYP", "program": "our DFT code", "caution": "Some of these results are doubtful; see the notes after them.", "values": {"volume": 54.31}, "minus_measured": {"volume": 31.74}, "volume_above_measured_percent": 140.7, "vCPU_hours": 1.6, "longest_run": "Our DFT code, BLYP relaxation (8 atoms, 96 k-points, 23 steps): 10 min on 4 vCPUs (Intel Xeon)"}, {"method": "PBE", "program": "VASP 6.6.1", "values": {"volume": 24.62, "a": 11.157, "b": 3.876, "c": 4.555}, "minus_measured": {"volume": 2.05, "a": 0.367, "b": 0.056, "c": 0.175}, "volume_above_measured_percent": 9.1}, {"method": "PBE", "program": "our DFT code", "values": {"volume": 24.61, "a": 11.178, "b": 3.876, "c": 4.544}, "minus_measured": {"volume": 2.04, "a": 0.388, "b": 0.056, "c": 0.164}, "volume_above_measured_percent": 9.1, "vCPU_hours": 0.23, "longest_run": "Our DFT code, PBE relaxation (8 atoms, 210 k-points, 7 steps): 78 s on 4 vCPUs (AMD EPYC)"}, {"method": "PBEsol", "program": "our DFT code", "values": {"volume": 22.03, "a": 10.7, "b": 3.85, "c": 4.279}, "minus_measured": {"volume": -0.54, "a": -0.09, "b": 0.03, "c": -0.101}, "volume_above_measured_percent": -2.4, "vCPU_hours": 0.42, "longest_run": "Our DFT code, PBEsol relaxation (8 atoms, 100 k-points, 13 steps): 3.0 min on 4 vCPUs (Intel Xeon)"}, {"method": "PBEsol", "program": "VASP 6.6.1", "values": {"volume": 22.07, "a": 10.684, "b": 3.845, "c": 4.298}, "minus_measured": {"volume": -0.5, "a": -0.106, "b": 0.025, "c": -0.082}, "volume_above_measured_percent": -2.2}, {"method": "revPBE", "program": "our DFT code", "caution": "Some of these results are doubtful; see the notes after them.", "values": {"volume": 38.41}, "minus_measured": {"volume": 15.84}, "volume_above_measured_percent": 70.2, "vCPU_hours": 1.0, "longest_run": "Our DFT code, revPBE relaxation (8 atoms, 140 k-points, 14 steps): 5.6 min on 4 vCPUs (Intel Xeon)"}, {"method": "RPBE", "program": "our DFT code", "caution": "Some of these results are doubtful; see the notes after them.", "values": {"volume": 36.81, "a": 15.51, "b": 3.847, "c": 4.934}, "minus_measured": {"volume": 14.24, "a": 4.72, "b": 0.027, "c": 0.554}, "volume_above_measured_percent": 63.1, "vCPU_hours": 0.7, "longest_run": "Our DFT code, RPBE relaxation (8 atoms, 100 k-points, 31 steps): 4.8 min on 4 vCPUs (Intel Xeon)"}], "GGAs with dispersion forces": [{"method": "BEEF-vdW", "program": "VASP 6.6.1", "values": {"volume": 26.31, "a": 11.497, "b": 3.881, "c": 4.718}, "minus_measured": {"volume": 3.74, "a": 0.707, "b": 0.061, "c": 0.338}, "volume_above_measured_percent": 16.6}, {"method": "optB86b-vdW", "program": "VASP 6.6.1", "values": {"volume": 23.26, "a": 10.928, "b": 3.877, "c": 4.392}, "minus_measured": {"volume": 0.69, "a": 0.138, "b": 0.057, "c": 0.012}, "volume_above_measured_percent": 3.1}, {"method": "optB88-vdW", "program": "VASP 6.6.1", "values": {"volume": 24.38, "a": 11.127, "b": 3.892, "c": 4.503}, "minus_measured": {"volume": 1.81, "a": 0.337, "b": 0.072, "c": 0.123}, "volume_above_measured_percent": 8.0}, {"method": "PBE+D3", "program": "our DFT code", "caution": "Some of these results are doubtful; see the notes after them.", "values": {"volume": 23.53, "a": 10.953, "b": 3.875, "c": 4.434}, "minus_measured": {"volume": 0.96, "a": 0.163, "b": 0.055, "c": 0.054}, "volume_above_measured_percent": 4.2, "vCPU_hours": 0.25, "longest_run": "Our DFT code, PBE+D3 relaxation (8 atoms, 100 k-points, 12 steps): 73 s on 4 vCPUs (AMD EPYC)"}, {"method": "rev-vdW-DF2", "program": "VASP 6.6.1", "values": {"volume": 23.37, "a": 10.953, "b": 3.883, "c": 4.396}, "minus_measured": {"volume": 0.8, "a": 0.163, "b": 0.063, "c": 0.016}, "volume_above_measured_percent": 3.5}, {"method": "revPBE+D3", "program": "our DFT code", "caution": "Some of these results are doubtful; see the notes after them.", "values": {"volume": 23.6, "a": 10.958, "b": 3.877, "c": 4.444}, "minus_measured": {"volume": 1.03, "a": 0.168, "b": 0.057, "c": 0.064}, "volume_above_measured_percent": 4.6, "vCPU_hours": 0.31, "longest_run": "Our DFT code, revPBE+D3 relaxation (8 atoms, 100 k-points, 14 steps): 1.8 min on 4 vCPUs (Intel Xeon)"}, {"method": "rVV10", "program": "VASP 6.6.1", "values": {"volume": 24.99, "a": 11.216, "b": 3.944, "c": 4.52}, "minus_measured": {"volume": 2.42, "a": 0.426, "b": 0.124, "c": 0.14}, "volume_above_measured_percent": 10.8}, {"method": "vdW-DF-cx", "program": "VASP 6.6.1", "values": {"volume": 22.44, "a": 10.783, "b": 3.866, "c": 4.307}, "minus_measured": {"volume": -0.13, "a": -0.007, "b": 0.046, "c": -0.073}, "volume_above_measured_percent": -0.5}, {"method": "vdW-DF2", "program": "VASP 6.6.1", "values": {"volume": 29.03, "a": 11.97, "b": 4, "c": 4.85}, "minus_measured": {"volume": 6.46, "a": 1.18, "b": 0.18, "c": 0.47}, "volume_above_measured_percent": 28.6}, {"method": "vdW-DF3-opt2", "program": "VASP 6.6.1", "values": {"volume": 23.26, "a": 10.939, "b": 3.882, "c": 4.381}, "minus_measured": {"volume": 0.69, "a": 0.149, "b": 0.062, "c": 0.001}, "volume_above_measured_percent": 3.1}], "meta-GGAs": [{"method": "LAK", "program": "VASP 6.6.1", "values": {"volume": 27.7, "a": 11.695, "b": 3.809, "c": 4.973}, "minus_measured": {"volume": 5.13, "a": 0.905, "b": -0.011, "c": 0.593}, "volume_above_measured_percent": 22.7}, {"method": "MS2", "program": "VASP 6.6.1", "values": {"volume": 22.66, "a": 10.747, "b": 3.815, "c": 4.422}, "minus_measured": {"volume": 0.09, "a": -0.043, "b": -0.005, "c": 0.042}, "volume_above_measured_percent": 0.4}, {"method": "OFR2", "program": "VASP 6.6.1", "values": {"volume": 23.09, "a": 10.833, "b": 3.788, "c": 4.501}, "minus_measured": {"volume": 0.52, "a": 0.043, "b": -0.032, "c": 0.121}, "volume_above_measured_percent": 2.3}, {"method": "revTPSS", "program": "VASP 6.6.1", "values": {"volume": 22.57, "a": 10.784, "b": 3.858, "c": 4.341}, "minus_measured": {"volume": 0.0, "a": -0.006, "b": 0.038, "c": -0.039}, "volume_above_measured_percent": 0.0}, {"method": "r²SCAN", "program": "our DFT code", "values": {"volume": 24.78, "a": 11.19, "b": 3.787, "c": 4.677}, "minus_measured": {"volume": 2.21, "a": 0.4, "b": -0.033, "c": 0.297}, "volume_above_measured_percent": 9.8, "vCPU_hours": 0.41, "longest_run": "Our DFT code, r²SCAN relaxation (8 atoms, 50 k-points, 9 steps): 81 s on 4 vCPUs (Intel Xeon)"}, {"method": "r²SCAN", "program": "VASP 6.6.1", "values": {"volume": 24.82, "a": 11.186, "b": 3.788, "c": 4.686}, "minus_measured": {"volume": 2.25, "a": 0.396, "b": -0.032, "c": 0.306}, "volume_above_measured_percent": 10.0}, {"method": "r²SCAN", "program": "ABINIT 10.8.3", "values": {"volume": 24.8, "a": 11.187, "b": 3.787, "c": 4.683}, "minus_measured": {"volume": 2.23, "a": 0.397, "b": -0.033, "c": 0.303}, "volume_above_measured_percent": 9.9}, {"method": "r²SCAN+D3", "program": "our DFT code", "caution": "Some of these results are doubtful; see the notes after them.", "values": {"volume": 23.94, "a": 11.006, "b": 3.79, "c": 4.591}, "minus_measured": {"volume": 1.37, "a": 0.216, "b": -0.03, "c": 0.211}, "volume_above_measured_percent": 6.1, "vCPU_hours": 0.41, "longest_run": "Our DFT code, r²SCAN+D3 relaxation (8 atoms, 50 k-points, 11 steps): 86 s on 4 vCPUs (Intel Xeon)"}, {"method": "r²SCAN+D4", "program": "our DFT code", "values": {"volume": 23.95, "a": 11.009, "b": 3.79, "c": 4.593}, "minus_measured": {"volume": 1.38, "a": 0.219, "b": -0.03, "c": 0.213}, "volume_above_measured_percent": 6.1, "vCPU_hours": 0.31, "longest_run": "Our DFT code, r²SCAN+D4 relaxation (8 atoms, 50 k-points, 10 steps): 90 s on 4 vCPUs (Intel Xeon)"}, {"method": "r²SCAN+rVV10", "program": "our DFT code", "values": {"volume": 23.65, "a": 10.957, "b": 3.798, "c": 4.547}, "minus_measured": {"volume": 1.08, "a": 0.167, "b": -0.022, "c": 0.167}, "volume_above_measured_percent": 4.8, "vCPU_hours": 0.36, "longest_run": "Our DFT code, r²SCAN+rVV10 relaxation (8 atoms, 50 k-points, 11 steps): 2.0 min on 4 vCPUs (AMD EPYC)"}, {"method": "r²SCAN-L", "program": "VASP 6.6.1", "values": {"volume": 24.71, "a": 11.172, "b": 3.791, "c": 4.668}, "minus_measured": {"volume": 2.14, "a": 0.382, "b": -0.029, "c": 0.288}, "volume_above_measured_percent": 9.5}, {"method": "SCAN", "program": "VASP 6.6.1", "values": {"volume": 24.29, "a": 11.075, "b": 3.801, "c": 4.615}, "minus_measured": {"volume": 1.72, "a": 0.285, "b": -0.019, "c": 0.235}, "volume_above_measured_percent": 7.6}], "hybrid functionals": [{"method": "B3LYP", "program": "our DFT code", "caution": "Some of these results are doubtful; see the notes after them.", "values": {"volume": 30.32, "a": 12.608, "b": 3.839, "c": 5.01}, "minus_measured": {"volume": 7.75, "a": 1.818, "b": 0.019, "c": 0.63}, "volume_above_measured_percent": 34.3, "vCPU_hours": 2.0, "longest_run": "Our DFT code, B3LYP relaxation (8 atoms, 24 k-points, 9 steps): 3.0 min on 16 vCPUs (AMD EPYC)"}, {"method": "HSE06", "program": "our DFT code", "values": {"volume": 24.13, "a": 11.089, "b": 3.807, "c": 4.573}, "minus_measured": {"volume": 1.56, "a": 0.299, "b": -0.013, "c": 0.193}, "volume_above_measured_percent": 6.9, "vCPU_hours": 2.1, "longest_run": "Our DFT code, HSE06 relaxation (8 atoms, 24 k-points, 8 steps): 2.7 min on 16 vCPUs (AMD EPYC)"}, {"method": "HSE06", "program": "VASP 6.6.1", "values": {"volume": 24.02, "a": 11.082, "b": 3.804, "c": 4.559}, "minus_measured": {"volume": 1.45, "a": 0.292, "b": -0.016, "c": 0.179}, "volume_above_measured_percent": 6.5}, {"method": "HSE06+D3", "program": "our DFT code", "caution": "Some of these results are doubtful; see the notes after them.", "values": {"volume": 23.23, "a": 10.845, "b": 3.803, "c": 4.505}, "minus_measured": {"volume": 0.66, "a": 0.055, "b": -0.017, "c": 0.125}, "volume_above_measured_percent": 2.9, "vCPU_hours": 2.7, "longest_run": "Our DFT code, HSE06+D3 relaxation (8 atoms, 24 k-points, 7 steps): 4.7 min on 16 vCPUs (AMD EPYC)"}, {"method": "HSEsol", "program": "our DFT code", "values": {"volume": 22.48, "a": 10.746, "b": 3.797, "c": 4.407}, "minus_measured": {"volume": -0.09, "a": -0.044, "b": -0.023, "c": 0.027}, "volume_above_measured_percent": -0.4, "vCPU_hours": 4.3, "longest_run": "Our DFT code, HSEsol relaxation (8 atoms, 24 k-points, 11 steps): 6.3 min on 16 vCPUs (AMD EPYC)"}, {"method": "PBE0", "program": "our DFT code", "values": {"volume": 24.21, "a": 11.148, "b": 3.817, "c": 4.552}, "minus_measured": {"volume": 1.64, "a": 0.358, "b": -0.003, "c": 0.172}, "volume_above_measured_percent": 7.3, "vCPU_hours": 2.0, "longest_run": "Our DFT code, PBE0 relaxation (8 atoms, 24 k-points, 7 steps): 4.5 min on 16 vCPUs (AMD EPYC)"}, {"method": "r²SCAN0", "program": "our DFT code", "values": {"volume": 24.59, "a": 11.223, "b": 3.766, "c": 4.654}, "minus_measured": {"volume": 2.02, "a": 0.433, "b": -0.054, "c": 0.274}, "volume_above_measured_percent": 9.0, "vCPU_hours": 1.8, "longest_run": "Our DFT code, r²SCAN0 relaxation (8 atoms, 24 k-points, 7 steps): 3.5 min on 16 vCPUs (AMD EPYC)"}, {"method": "r²SCANh", "program": "our DFT code", "values": {"volume": 24.7, "a": 11.236, "b": 3.788, "c": 4.642}, "minus_measured": {"volume": 2.13, "a": 0.446, "b": -0.032, "c": 0.262}, "volume_above_measured_percent": 9.4, "vCPU_hours": 1.3, "longest_run": "Our DFT code, r²SCANh relaxation (8 atoms, 24 k-points, 6 steps): 2.2 min on 16 vCPUs (AMD EPYC)"}]}, "notes_on_the_results": {"notes_on_several_methods": [{"methods": ["BLYP", "revPBE", "RPBE", "B3LYP"], "note": "Its relaxation moved far from the starting structure, so its bonding may differ from the real crystal's."}, {"methods": ["BLYP", "revPBE", "RPBE", "B3LYP"], "note": "Its layers, chains or molecules are all but unbound in this functional, so its volume probably depends on where the relaxation stopped."}, {"methods": ["PBE+D3", "revPBE+D3", "r²SCAN+D3", "HSE06+D3"], "note": "D3's coefficients change steeply with this crystal's size, which may have given it a false cell, energy, modulus or magnetic order."}]}}